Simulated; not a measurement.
{"formula": "Bi2Te3", "space_group": "R-3m", "property": "thermal conductivity of the lattice", "units": {"thermal conductivity of the lattice in the basal plane": "W/(m K)", "thermal conductivity of the lattice": "W/(m K)"}, "notes": ["Defects scatter too, so a real sample's value tends to lie below a perfect crystal's.", "The starting structure is a measured one from the Crystallography Open Database, with 5 atoms in the primitive cell.", "A method without structure_from relaxed the crystal itself. Its time sums all of its runs on this crystal, with any search of magnetic orders. A method with structure_from starts from that ground state, whose runs its time leaves out, and so does one with relaxed_again_from, which then relaxes the crystal by its own method. Runs on elements and free atoms, which many crystals share, are mostly left out too. Machines differ, so like runs' times can differ severalfold. K-points are counted before symmetry."], "measured": [{"quantity": "thermal conductivity of the lattice in the basal plane", "value": 1.65, "conditions": "in the basal plane, at 300 K, on a single crystal or an oriented polycrystal", "source": "quoted by Witting et al., Research, 2020"}], "calculated": {"other methods": [{"method": "Slack's formula on r²SCAN's elastic constants, at 300 K", "program": "dft", "structure_from": "r²SCAN", "calculation": "Christoffel's equation for sound", "qualified_as": {"thermal conductivity of the lattice": "a mean over directions"}, "notes": ["This is Slack's formula, with a Grüneisen parameter that is only guessed from Poisson's ratio. No scattering of phonons was calculated, and it is often over twofold off.", "r²SCAN has no long-range dispersion forces, so any speed that rests on contacts between neutral layers, chains or molecules is unsure."], "values": {"thermal conductivity of the lattice": 1.99}, "vCPU_hours": 0.55, "longest_run": "r²SCAN relaxation in a fixed cell for the elastic constants (5 atoms, 392 k-points, 4 steps): 31 s on 16 vCPUs (Intel Xeon)"}]}}